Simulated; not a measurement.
{"formula": "Nb", "space_group": "Im-3m", "property": "sound and Debye temperature", "units": {"Debye temperature": "K"}, "notes": ["The starting structure is a measured one from the Crystallography Open Database, with 1 atom in the primitive cell.", "A method without structure_from relaxed the crystal itself. Its time sums all of its runs on this crystal, with any search of magnetic orders. A method with structure_from starts from that ground state, whose runs its time leaves out, and so does one with relaxed_again_from, which then relaxes the crystal by its own method. Runs on elements and free atoms, which many crystals share, are mostly left out too. Machines differ, so like runs' times can differ severalfold. K-points are counted before symmetry."], "measured": [{"quantity": "Debye temperature", "value": 275, "conditions": "in the low-temperature limit", "source": "quoted by Chen and Sundman, Acta Materialia, 2001"}], "calculated": {"the local density approximation": [{"method": "LDA, from the elastic constants", "program": "our DFT code", "structure_from": "LDA", "calculation": "Christoffel's equation for sound", "values": {"Debye temperature": 194}, "minus_measured": {"Debye temperature": -81}, "vCPU_hours": 0.021, "longest_run": "Our DFT code, LDA relaxation in a fixed cell for the elastic constants (1 atom, 29×29×29 k-mesh, 1 step): 11 s on 4 vCPUs (AMD EPYC)"}], "GGAs": [{"method": "AM05, from the elastic constants", "program": "VASP 6.6.1", "structure_from": "AM05", "calculation": "Christoffel's equation for sound", "values": {"Debye temperature": 238}, "minus_measured": {"Debye temperature": -37}}, {"method": "PBE, from the elastic constants", "program": "our DFT code", "structure_from": "PBE", "calculation": "Christoffel's equation for sound", "values": {"Debye temperature": 225}, "minus_measured": {"Debye temperature": -50}, "vCPU_hours": 0.019, "longest_run": "Our DFT code, PBE relaxation in a fixed cell for the elastic constants (1 atom, 28×28×28 k-mesh, 1 step): 11 s on 4 vCPUs (AMD EPYC)"}, {"method": "PBEsol, from the elastic constants", "program": "our DFT code", "structure_from": "PBEsol", "calculation": "Christoffel's equation for sound", "values": {"Debye temperature": 223}, "minus_measured": {"Debye temperature": -52}, "vCPU_hours": 0.02, "longest_run": "Our DFT code, PBEsol relaxation in a fixed cell for the elastic constants (1 atom, 29×29×29 k-mesh, 1 step): 11 s on 4 vCPUs (AMD EPYC)"}, {"method": "revPBE, from the elastic constants", "program": "our DFT code", "structure_from": "revPBE", "calculation": "Christoffel's equation for sound", "values": {"Debye temperature": 225}, "minus_measured": {"Debye temperature": -50}, "vCPU_hours": 0.011, "longest_run": "Our DFT code, revPBE relaxation in a fixed cell for the elastic constants (1 atom, 28×28×28 k-mesh, 1 step): 5 s on 4 vCPUs (AMD EPYC)"}, {"method": "RPBE, from the elastic constants", "program": "our DFT code", "structure_from": "RPBE", "calculation": "Christoffel's equation for sound", "values": {"Debye temperature": 226}, "minus_measured": {"Debye temperature": -49}, "vCPU_hours": 0.019, "longest_run": "Our DFT code, RPBE relaxation in a fixed cell for the elastic constants (1 atom, 28×28×28 k-mesh, 1 step): 10 s on 4 vCPUs (AMD EPYC)"}], "GGAs with dispersion forces": [{"method": "BEEF-vdW, from the elastic constants", "program": "VASP 6.6.1", "structure_from": "BEEF-vdW", "calculation": "Christoffel's equation for sound", "values": {"Debye temperature": 233}, "minus_measured": {"Debye temperature": -42}}, {"method": "optB86b-vdW, from the elastic constants", "program": "VASP 6.6.1", "structure_from": "optB86b-vdW", "calculation": "Christoffel's equation for sound", "values": {"Debye temperature": 212}, "minus_measured": {"Debye temperature": -63}}, {"method": "optB88-vdW, from the elastic constants", "program": "VASP 6.6.1", "structure_from": "optB88-vdW", "calculation": "Christoffel's equation for sound", "values": {"Debye temperature": 180}, "minus_measured": {"Debye temperature": -95}}, {"method": "PBE+D3, from the elastic constants", "program": "our DFT code", "structure_from": "PBE+D3", "calculation": "Christoffel's equation for sound", "values": {"Debye temperature": 233}, "minus_measured": {"Debye temperature": -42}, "vCPU_hours": 0.022, "longest_run": "Our DFT code, PBE+D3 relaxation in a fixed cell for the elastic constants (1 atom, 29×29×29 k-mesh, 1 step): 12 s on 4 vCPUs (AMD EPYC)"}, {"method": "rev-vdW-DF2, from the elastic constants", "program": "VASP 6.6.1", "structure_from": "rev-vdW-DF2", "calculation": "Christoffel's equation for sound", "values": {"Debye temperature": 206}, "minus_measured": {"Debye temperature": -69}}, {"method": "revPBE+D3, from the elastic constants", "program": "our DFT code", "structure_from": "revPBE+D3", "calculation": "Christoffel's equation for sound", "values": {"Debye temperature": 241}, "minus_measured": {"Debye temperature": -34}, "vCPU_hours": 0.021, "longest_run": "Our DFT code, revPBE+D3 relaxation in a fixed cell for the elastic constants (1 atom, 29×29×29 k-mesh, 1 step): 12 s on 4 vCPUs (AMD EPYC)"}, {"method": "rVV10, from the elastic constants", "program": "VASP 6.6.1", "structure_from": "rVV10", "calculation": "Christoffel's equation for sound", "values": {"Debye temperature": 258}, "minus_measured": {"Debye temperature": -17}}, {"method": "vdW-DF-cx, from the elastic constants", "program": "VASP 6.6.1", "structure_from": "vdW-DF-cx", "calculation": "Christoffel's equation for sound", "values": {"Debye temperature": 219}, "minus_measured": {"Debye temperature": -56}}, {"method": "vdW-DF2, from the elastic constants", "program": "VASP 6.6.1", "structure_from": "vdW-DF2", "calculation": "Christoffel's equation for sound", "values": {"Debye temperature": 202}, "minus_measured": {"Debye temperature": -73}}, {"method": "vdW-DF3-opt2, from the elastic constants", "program": "VASP 6.6.1", "structure_from": "vdW-DF3-opt2", "calculation": "Christoffel's equation for sound", "values": {"Debye temperature": 210}, "minus_measured": {"Debye temperature": -65}}], "meta-GGAs": [{"method": "LAK, from the elastic constants", "program": "VASP 6.6.1", "structure_from": "LAK", "calculation": "Christoffel's equation for sound", "values": {"Debye temperature": 211}, "minus_measured": {"Debye temperature": -64}}, {"method": "MS2, from the elastic constants", "program": "VASP 6.6.1", "structure_from": "MS2", "calculation": "Christoffel's equation for sound", "values": {"Debye temperature": 210}, "minus_measured": {"Debye temperature": -65}}, {"method": "OFR2, from the elastic constants", "program": "VASP 6.6.1", "structure_from": "OFR2", "calculation": "Christoffel's equation for sound", "values": {"Debye temperature": 231}, "minus_measured": {"Debye temperature": -44}}, {"method": "revTPSS, from the elastic constants", "program": "VASP 6.6.1", "structure_from": "revTPSS", "calculation": "Christoffel's equation for sound", "values": {"Debye temperature": 251}, "minus_measured": {"Debye temperature": -24}}, {"method": "r²SCAN+D3, from the elastic constants", "program": "our DFT code", "structure_from": "r²SCAN+D3", "calculation": "Christoffel's equation for sound", "values": {"Debye temperature": 209}, "minus_measured": {"Debye temperature": -66}, "vCPU_hours": 0.04, "longest_run": "Our DFT code, r²SCAN+D3 relaxation in a fixed cell for the elastic constants (1 atom, 29×29×29 k-mesh, 1 step): 5 s on 16 vCPUs (AMD EPYC)"}, {"method": "r²SCAN+D4, from the elastic constants", "program": "our DFT code", "structure_from": "r²SCAN+D4", "calculation": "Christoffel's equation for sound", "values": {"Debye temperature": 206}, "minus_measured": {"Debye temperature": -69}, "vCPU_hours": 0.052, "longest_run": "Our DFT code, r²SCAN+D4 relaxation in a fixed cell for the elastic constants (1 atom, 29×29×29 k-mesh, 1 step): 6 s on 4 vCPUs (Intel Xeon)"}, {"method": "r²SCAN+rVV10, from the elastic constants", "program": "our DFT code", "structure_from": "r²SCAN+rVV10", "calculation": "Christoffel's equation for sound", "values": {"Debye temperature": 214}, "minus_measured": {"Debye temperature": -61}, "vCPU_hours": 0.053, "longest_run": "Our DFT code, r²SCAN+rVV10 relaxation in a fixed cell for the elastic constants (1 atom, 29×29×29 k-mesh, 1 step): 7 s on 16 vCPUs (AMD EPYC)"}, {"method": "r²SCAN, from the elastic constants", "program": "our DFT code", "structure_from": "r²SCAN", "calculation": "Christoffel's equation for sound", "values": {"Debye temperature": 204}, "minus_measured": {"Debye temperature": -71}, "vCPU_hours": 0.031, "longest_run": "Our DFT code, r²SCAN relaxation in a fixed cell for the elastic constants (1 atom, 28×28×28 k-mesh, 1 step): 15 s on 4 vCPUs (Intel Xeon 6975P-C)"}, {"method": "r²SCAN, from the elastic constants", "program": "VASP 6.6.1", "structure_from": "r²SCAN", "calculation": "Christoffel's equation for sound", "values": {"Debye temperature": 197}, "minus_measured": {"Debye temperature": -78}}, {"method": "SCAN, from the elastic constants", "program": "VASP 6.6.1", "structure_from": "SCAN", "calculation": "Christoffel's equation for sound", "values": {"Debye temperature": 152}, "minus_measured": {"Debye temperature": -123}}]}, "without_a_value": [{"methods": ["small strains in HSE06, on HSE06 in our DFT code"], "why": "It ran, and gave no value of this that we count. Its report says: There are no reliable elastic constants in HSE06. The stiffness against some strain depends too strongly on the k-mesh."}, {"methods": ["Christoffel's equation for sound, on BLYP in our DFT code"], "why": "It ran, and gave no value of this that we count. Its report says: No moduli are given, since the strain ε₆ costs too little to tell whether the crystal is mechanically stable."}, {"methods": ["small strains in a hybrid, on HSEsol in our DFT code"], "why": "It ran, and gave no value of this that we count. Its report says: There are no reliable elastic constants in HSEsol. The stiffness against some strain depends too strongly on the k-mesh."}, {"methods": ["small strains in a hybrid, on PBE0 in our DFT code"], "why": "It ran, and gave no value of this that we count. Its report says: There are no reliable elastic constants in PBE0. The stiffness against some strain depends too strongly on the k-mesh."}, {"methods": ["small strains in a hybrid, on r²SCAN0 in our DFT code"], "why": "It ran, and gave no value of this that we count. Its report says: There are no reliable elastic constants in r²SCAN0. The stiffness against some strain depends too strongly on the k-mesh."}]}